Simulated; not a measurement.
{"formula": "LaVO4", "space_group": "P2_1/c", "property": "cell", "units": {"volume": "Å³ per atom", "a": "Å", "b": "Å", "c": "Å", "β": "degrees"}, "notes": ["The measured volume is a single paper's, mostly at room temperature, and other papers' can differ from it by 1 or 2%.", "A calculated cell leaves out zero-point and thermal expansion, unless its method names them.", "The starting structure is a measured one from the Crystallography Open Database, with 24 atoms in the primitive cell.", "The ground states with a U are in PBE+U (U = 2.4 eV on V).", "The measured cell has been carried to the calculated one's setting, which needn't be its paper's.", "A method without structure_from relaxed the crystal itself. Its time sums all of its runs on this crystal, with any search of magnetic orders. A method with structure_from starts from that ground state, whose runs its time leaves out, and so does one with relaxed_again_from, which then relaxes the crystal by its own method. Runs on elements and free atoms, which many crystals share, are mostly left out too. Machines differ, so like runs' times can differ severalfold. K-points are counted before symmetry."], "measured": [{"quantity": "volume", "value": 13.9, "conditions": "at an unlisted temperature", "source": "Journal of Applied Crystallography, 2010; COD 2300278"}, {"quantity": "a", "value": 6.725, "conditions": "at an unlisted temperature", "source": "Journal of Applied Crystallography, 2010; COD 2300278"}, {"quantity": "b", "value": 7.283, "conditions": "at an unlisted temperature", "source": "Journal of Applied Crystallography, 2010; COD 2300278"}, {"quantity": "c", "value": 8.399, "conditions": "at an unlisted temperature", "source": "Journal of Applied Crystallography, 2010; COD 2300278"}, {"quantity": "β", "value": 125.8, "conditions": "at an unlisted temperature", "source": "Journal of Applied Crystallography, 2010; COD 2300278"}], "calculated": {"the local density approximation": [{"method": "LDA", "program": "our DFT code", "values": {"volume": 13.19, "a": 6.598, "b": 7.172, "c": 8.231, "β": 125.64}, "minus_measured": {"volume": -0.71, "a": -0.127, "b": -0.111, "c": -0.168, "β": -0.16}, "volume_above_measured_percent": -5.1, "vCPU_hours": 0.26, "longest_run": "Our DFT code, LDA single point with band energies (24 atoms, 36 k-points, bands at 90 k-points): 28 s on 16 vCPUs (AMD EPYC)"}], "GGAs": [{"method": "AM05", "program": "VASP 6.6.1", "values": {"volume": 13.75, "a": 6.676, "b": 7.266, "c": 8.35, "β": 125.42}, "minus_measured": {"volume": -0.15, "a": -0.049, "b": -0.017, "c": -0.049, "β": -0.38}, "volume_above_measured_percent": -1.1}, {"method": "BLYP", "program": "our DFT code", "values": {"volume": 14.79, "a": 6.864, "b": 7.424, "c": 8.568, "β": 125.64}, "minus_measured": {"volume": 0.89, "a": 0.139, "b": 0.141, "c": 0.169, "β": -0.16}, "volume_above_measured_percent": 6.4, "vCPU_hours": 0.25, "longest_run": "Our DFT code, BLYP single point (24 atoms, 36 k-points, spin-polarised): 22 s on 4 vCPUs (AMD EPYC)"}, {"method": "PBE", "program": "VASP 6.6.1", "values": {"volume": 14.24, "a": 6.761, "b": 7.343, "c": 8.454, "β": 125.49}, "minus_measured": {"volume": 0.34, "a": 0.036, "b": 0.06, "c": 0.055, "β": -0.31}, "volume_above_measured_percent": 2.4}, {"method": "PBE", "program": "our DFT code", "values": {"volume": 14.24, "a": 6.76, "b": 7.342, "c": 8.457, "β": 125.51}, "minus_measured": {"volume": 0.34, "a": 0.035, "b": 0.059, "c": 0.058, "β": -0.29}, "volume_above_measured_percent": 2.4, "vCPU_hours": 0.25, "longest_run": "Our DFT code, PBE single point (24 atoms, 36 k-points, spin-polarised): 23 s on 4 vCPUs (AMD EPYC)"}, {"method": "PBEsol", "program": "our DFT code", "values": {"volume": 13.62, "a": 6.661, "b": 7.245, "c": 8.324, "β": 125.54}, "minus_measured": {"volume": -0.28, "a": -0.064, "b": -0.038, "c": -0.075, "β": -0.26}, "volume_above_measured_percent": -2.0, "vCPU_hours": 0.36, "longest_run": "Our DFT code, PBEsol single point (24 atoms, 36 k-points, spin-polarised): 43 s on 4 vCPUs (Intel Xeon)"}, {"method": "PBEsol", "program": "VASP 6.6.1", "values": {"volume": 13.61, "a": 6.66, "b": 7.243, "c": 8.321, "β": 125.53}, "minus_measured": {"volume": -0.29, "a": -0.065, "b": -0.04, "c": -0.078, "β": -0.27}, "volume_above_measured_percent": -2.1}, {"method": "revPBE", "program": "our DFT code", "values": {"volume": 14.63, "a": 6.809, "b": 7.396, "c": 8.548, "β": 125.36}, "minus_measured": {"volume": 0.73, "a": 0.084, "b": 0.113, "c": 0.149, "β": -0.44}, "volume_above_measured_percent": 5.2, "vCPU_hours": 0.23, "longest_run": "Our DFT code, revPBE single point (24 atoms, 36 k-points, spin-polarised): 22 s on 4 vCPUs (AMD EPYC)"}, {"method": "RPBE", "program": "our DFT code", "values": {"volume": 14.77, "a": 6.826, "b": 7.413, "c": 8.585, "β": 125.3}, "minus_measured": {"volume": 0.87, "a": 0.101, "b": 0.13, "c": 0.186, "β": -0.5}, "volume_above_measured_percent": 6.3, "vCPU_hours": 0.23, "longest_run": "Our DFT code, RPBE single point (24 atoms, 36 k-points, spin-polarised): 23 s on 4 vCPUs (AMD EPYC)"}], "GGAs with dispersion forces": [{"method": "BEEF-vdW", "program": "VASP 6.6.1", "values": {"volume": 14.44, "a": 6.806, "b": 7.369, "c": 8.504, "β": 125.67}, "minus_measured": {"volume": 0.54, "a": 0.081, "b": 0.086, "c": 0.105, "β": -0.13}, "volume_above_measured_percent": 3.9}, {"method": "optB86b-vdW", "program": "VASP 6.6.1", "values": {"volume": 13.84, "a": 6.712, "b": 7.278, "c": 8.384, "β": 125.79}, "minus_measured": {"volume": -0.06, "a": -0.013, "b": -0.005, "c": -0.015, "β": -0.01}, "volume_above_measured_percent": -0.4}, {"method": "optB88-vdW", "program": "VASP 6.6.1", "values": {"volume": 14.0, "a": 6.745, "b": 7.302, "c": 8.415, "β": 125.87}, "minus_measured": {"volume": 0.1, "a": 0.02, "b": 0.019, "c": 0.016, "β": 0.07}, "volume_above_measured_percent": 0.7}, {"method": "PBE+D3", "program": "our DFT code", "values": {"volume": 13.89, "a": 6.716, "b": 7.285, "c": 8.392, "β": 125.73}, "minus_measured": {"volume": -0.01, "a": -0.009, "b": 0.002, "c": -0.007, "β": -0.07}, "volume_above_measured_percent": -0.1, "vCPU_hours": 0.27, "longest_run": "Our DFT code, PBE+D3 single point with band energies (24 atoms, 36 k-points, bands at 90 k-points): 32 s on 16 vCPUs (AMD EPYC)"}, {"method": "rev-vdW-DF2", "program": "VASP 6.6.1", "values": {"volume": 13.89, "a": 6.72, "b": 7.287, "c": 8.39, "β": 125.78}, "minus_measured": {"volume": -0.01, "a": -0.005, "b": 0.004, "c": -0.009, "β": -0.02}, "volume_above_measured_percent": -0.1}, {"method": "revPBE+D3", "program": "our DFT code", "values": {"volume": 13.92, "a": 6.726, "b": 7.288, "c": 8.407, "β": 125.84}, "minus_measured": {"volume": 0.02, "a": 0.001, "b": 0.005, "c": 0.008, "β": 0.04}, "volume_above_measured_percent": 0.1, "vCPU_hours": 0.37, "longest_run": "Our DFT code, revPBE+D3 single point with band energies (24 atoms, 36 k-points, bands at 90 k-points): 32 s on 16 vCPUs (AMD EPYC)"}, {"method": "rVV10", "program": "VASP 6.6.1", "values": {"volume": 14.23, "a": 6.789, "b": 7.34, "c": 8.464, "β": 125.92}, "minus_measured": {"volume": 0.33, "a": 0.064, "b": 0.057, "c": 0.065, "β": 0.12}, "volume_above_measured_percent": 2.4}, {"method": "vdW-DF-cx", "program": "VASP 6.6.1", "values": {"volume": 13.69, "a": 6.684, "b": 7.255, "c": 8.352, "β": 125.76}, "minus_measured": {"volume": -0.21, "a": -0.041, "b": -0.028, "c": -0.047, "β": -0.04}, "volume_above_measured_percent": -1.5}, {"method": "vdW-DF2", "program": "VASP 6.6.1", "values": {"volume": 14.92, "a": 6.91, "b": 7.445, "c": 8.603, "β": 126}, "minus_measured": {"volume": 1.02, "a": 0.185, "b": 0.162, "c": 0.204, "β": 0.2}, "volume_above_measured_percent": 7.3}, {"method": "vdW-DF3-opt2", "program": "VASP 6.6.1", "values": {"volume": 13.81, "a": 6.708, "b": 7.274, "c": 8.374, "β": 125.78}, "minus_measured": {"volume": -0.09, "a": -0.017, "b": -0.009, "c": -0.025, "β": -0.02}, "volume_above_measured_percent": -0.6}], "meta-GGAs": [{"method": "LAK", "program": "VASP 6.6.1", "values": {"volume": 14.3, "a": 6.799, "b": 7.348, "c": 8.48, "β": 125.86}, "minus_measured": {"volume": 0.4, "a": 0.074, "b": 0.065, "c": 0.081, "β": 0.06}, "volume_above_measured_percent": 2.9}, {"method": "MS2", "program": "VASP 6.6.1", "values": {"volume": 13.78, "a": 6.686, "b": 7.266, "c": 8.359, "β": 125.49}, "minus_measured": {"volume": -0.12, "a": -0.039, "b": -0.017, "c": -0.04, "β": -0.31}, "volume_above_measured_percent": -0.9}, {"method": "revTPSS", "program": "VASP 6.6.1", "values": {"volume": 13.91, "a": 6.706, "b": 7.292, "c": 8.393, "β": 125.56}, "minus_measured": {"volume": 0.01, "a": -0.019, "b": 0.009, "c": -0.006, "β": -0.24}, "volume_above_measured_percent": 0.1}, {"method": "r²SCAN", "program": "our DFT code", "values": {"volume": 13.93, "a": 6.724, "b": 7.29, "c": 8.4, "β": 125.73}, "minus_measured": {"volume": 0.03, "a": -0.001, "b": 0.007, "c": 0.001, "β": -0.07}, "volume_above_measured_percent": 0.2, "vCPU_hours": 0.27, "longest_run": "Our DFT code, r²SCAN single point with band energies (24 atoms, 36 k-points, bands at 90 k-points): 13 s on 16 vCPUs (AMD EPYC)"}, {"method": "r²SCAN", "program": "VASP 6.6.1", "values": {"volume": 13.91, "a": 6.721, "b": 7.285, "c": 8.395, "β": 125.71}, "minus_measured": {"volume": 0.01, "a": -0.004, "b": 0.002, "c": -0.004, "β": -0.09}, "volume_above_measured_percent": 0.0}, {"method": "r²SCAN", "program": "ABINIT 10.8.3", "values": {"volume": 14.02, "a": 6.74, "b": 7.306, "c": 8.416, "β": 125.73}, "minus_measured": {"volume": 0.12, "a": 0.015, "b": 0.023, "c": 0.017, "β": -0.07}, "volume_above_measured_percent": 0.8}, {"method": "r²SCAN+D3", "program": "our DFT code", "values": {"volume": 13.77, "a": 6.704, "b": 7.264, "c": 8.372, "β": 125.81}, "minus_measured": {"volume": -0.13, "a": -0.021, "b": -0.019, "c": -0.027, "β": 0.01}, "volume_above_measured_percent": -0.9, "vCPU_hours": 0.3, "longest_run": "Our DFT code, r²SCAN+D3 single point (24 atoms, 36 k-points, spin-polarised): 14 s on 16 vCPUs (AMD EPYC)"}, {"method": "r²SCAN+D4", "program": "our DFT code", "values": {"volume": 13.8, "a": 6.71, "b": 7.267, "c": 8.376, "β": 125.8}, "minus_measured": {"volume": -0.1, "a": -0.015, "b": -0.016, "c": -0.023, "β": 0.0}, "volume_above_measured_percent": -0.7, "vCPU_hours": 0.29, "longest_run": "Our DFT code, r²SCAN+D4 single point with band energies (24 atoms, 36 k-points, bands at 90 k-points): 25 s on 16 vCPUs (AMD EPYC)"}, {"method": "r²SCAN+rVV10", "program": "our DFT code", "values": {"volume": 13.75, "a": 6.701, "b": 7.259, "c": 8.369, "β": 125.87}, "minus_measured": {"volume": -0.15, "a": -0.024, "b": -0.024, "c": -0.03, "β": 0.07}, "volume_above_measured_percent": -1.1, "vCPU_hours": 0.37, "longest_run": "Our DFT code, r²SCAN+rVV10 relaxation (24 atoms, 36 k-points, 6 steps): 22 s on 16 vCPUs (AMD EPYC)"}, {"method": "SCAN", "program": "VASP 6.6.1", "values": {"volume": 13.82, "a": 6.709, "b": 7.272, "c": 8.374, "β": 125.7}, "minus_measured": {"volume": -0.08, "a": -0.016, "b": -0.011, "c": -0.025, "β": -0.1}, "volume_above_measured_percent": -0.6}], "functionals with a Hubbard U": [{"method": "PBE+U", "program": "our DFT code", "values": {"volume": 14.25, "a": 6.77, "b": 7.342, "c": 8.455, "β": 125.52}, "minus_measured": {"volume": 0.35, "a": 0.045, "b": 0.059, "c": 0.056, "β": -0.28}, "volume_above_measured_percent": 2.5, "vCPU_hours": 0.36, "longest_run": "Our DFT code, PBE+U single point with band energies (24 atoms, 120 k-points, bands at 46 k-points): 29 s on 16 vCPUs (AMD EPYC)"}], "hybrid functionals": [{"method": "B3LYP", "program": "our DFT code", "values": {"volume": 14.37, "a": 6.8, "b": 7.358, "c": 8.487, "β": 125.67}, "minus_measured": {"volume": 0.47, "a": 0.075, "b": 0.075, "c": 0.088, "β": -0.13}, "volume_above_measured_percent": 3.4, "vCPU_hours": 0.68, "longest_run": "Our DFT code, B3LYP relaxation (24 atoms, 12 k-points, 6 steps): 48 s on 16 vCPUs (AMD EPYC)"}, {"method": "HSE06", "program": "our DFT code", "values": {"volume": 13.91, "a": 6.711, "b": 7.284, "c": 8.393, "β": 125.55}, "minus_measured": {"volume": 0.01, "a": -0.014, "b": 0.001, "c": -0.006, "β": -0.25}, "volume_above_measured_percent": 0.0, "vCPU_hours": 0.63, "longest_run": "Our DFT code, HSE06 relaxation (24 atoms, 12 k-points, 5 steps): 52 s on 16 vCPUs (AMD EPYC)"}, {"method": "HSE06+D3", "program": "our DFT code", "values": {"volume": 13.49, "a": 6.655, "b": 7.212, "c": 8.313, "β": 125.77}, "minus_measured": {"volume": -0.41, "a": -0.07, "b": -0.071, "c": -0.086, "β": -0.03}, "volume_above_measured_percent": -3.0, "vCPU_hours": 0.85, "longest_run": "Our DFT code, HSE06+D3 relaxation (24 atoms, 12 k-points, 5 steps): 83 s on 16 vCPUs (AMD EPYC)"}, {"method": "HSEsol", "program": "our DFT code", "values": {"volume": 13.49, "a": 6.642, "b": 7.218, "c": 8.308, "β": 125.6}, "minus_measured": {"volume": -0.41, "a": -0.083, "b": -0.065, "c": -0.091, "β": -0.2}, "volume_above_measured_percent": -2.9, "vCPU_hours": 3.4, "longest_run": "Our DFT code, HSEsol relaxation (24 atoms, 12 k-points, 6 steps): 9.5 min on 16 vCPUs (AMD EPYC)"}, {"method": "PBE0", "program": "our DFT code", "values": {"volume": 13.9, "a": 6.71, "b": 7.284, "c": 8.391, "β": 125.58}, "minus_measured": {"volume": 0.0, "a": -0.015, "b": 0.001, "c": -0.008, "β": -0.22}, "volume_above_measured_percent": 0.0, "vCPU_hours": 0.72, "longest_run": "Our DFT code, PBE0 relaxation (24 atoms, 12 k-points, 6 steps): 45 s on 16 vCPUs (AMD EPYC)"}, {"method": "r²SCAN0", "program": "our DFT code", "values": {"volume": 13.74, "a": 6.695, "b": 7.253, "c": 8.367, "β": 125.76}, "minus_measured": {"volume": -0.16, "a": -0.03, "b": -0.03, "c": -0.032, "β": -0.04}, "volume_above_measured_percent": -1.2, "vCPU_hours": 0.71, "longest_run": "Our DFT code, r²SCAN0 relaxation (24 atoms, 12 k-points, 5 steps): 48 s on 16 vCPUs (AMD EPYC)"}, {"method": "r²SCANh", "program": "our DFT code", "values": {"volume": 13.85, "a": 6.712, "b": 7.276, "c": 8.387, "β": 125.73}, "minus_measured": {"volume": -0.05, "a": -0.013, "b": -0.007, "c": -0.012, "β": -0.07}, "volume_above_measured_percent": -0.4, "vCPU_hours": 0.65, "longest_run": "Our DFT code, r²SCANh relaxation (24 atoms, 12 k-points, 5 steps): 40 s on 16 vCPUs (AMD EPYC)"}]}, "without_a_value": [{"methods": ["r²SCAN-L in VASP"], "why": "Our set-up doesn't run it."}, {"methods": ["OFR2 in VASP"], "why": "Our set-up doesn't run it."}]}